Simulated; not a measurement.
{"formula": "TiFe", "space_group": "Pm-3m", "property": "magnetic order and moments", "units": {}, "notes": ["The measured volume is a single paper's, mostly at room temperature, and other papers' can differ from it by 1 or 2%.", "The starting structure is a measured one from the Crystallography Open Database, with 2 atoms in the primitive cell.", "Each ground state has the lowest of a few collinear magnetic orders, which needn't be the real crystal's.", "A method without structure_from relaxed the crystal itself. Its time sums all of its runs on this crystal, with any search of magnetic orders. A method with structure_from starts from that ground state, whose runs its time leaves out, and so does one with relaxed_again_from, which then relaxes the crystal by its own method. Runs on elements and free atoms, which many crystals share, are mostly left out too. Machines differ, so like runs' times can differ severalfold. K-points are counted before symmetry."], "measured": [{"quantity": "magnetic order", "value": "none", "source": "quoted by Köble, thesis, 2001"}], "calculated": {"the local density approximation": [{"method": "LDA, among collinear orders", "program": "our DFT code", "values": {"magnetic order": "none"}, "volume_above_measured_percent": -8.9, "vCPU_hours": 0.12, "longest_run": "Our DFT code, LDA relaxation (2 atoms, 8,788 k-points, 2 steps): 21 s on 4 vCPUs (Intel Xeon)"}], "GGAs": [{"method": "AM05, among collinear orders", "program": "VASP 6.6.1", "values": {"magnetic order": "none"}, "volume_above_measured_percent": -6.1}, {"method": "BLYP, among collinear orders", "program": "our DFT code", "values": {"magnetic order": "none"}, "volume_above_measured_percent": 0.9, "vCPU_hours": 0.18, "longest_run": "Our DFT code, BLYP single point (4 atoms, 1,024 k-points, spin-polarised, light settings): 31 s on 4 vCPUs (Intel Xeon)"}, {"method": "PBE, among collinear orders", "program": "VASP 6.6.1", "values": {"magnetic order": "none"}, "volume_above_measured_percent": -2.2}, {"method": "PBE, among collinear orders", "program": "our DFT code", "values": {"magnetic order": "none"}, "volume_above_measured_percent": -2.2, "vCPU_hours": 0.17, "longest_run": "Our DFT code, PBE single point (4 atoms, 1,024 k-points, spin-polarised, light settings): 41 s on 4 vCPUs (Intel Xeon)"}, {"method": "PBEsol, among collinear orders", "program": "our DFT code", "values": {"magnetic order": "none"}, "volume_above_measured_percent": -5.9, "vCPU_hours": 0.19, "longest_run": "Our DFT code, PBEsol single point (4 atoms, 1,024 k-points, spin-polarised, light settings): 45 s on 4 vCPUs (Intel Xeon)"}, {"method": "PBEsol, among collinear orders", "program": "VASP 6.6.1", "values": {"magnetic order": "none"}, "volume_above_measured_percent": -5.9}, {"method": "revPBE, among collinear orders", "program": "our DFT code", "values": {"magnetic order": "none"}, "volume_above_measured_percent": -0.5, "vCPU_hours": 0.28, "longest_run": "Our DFT code, revPBE single point (2 atoms, 2,048 k-points, spin-polarised, light settings): 97 s on 4 vCPUs (Intel Xeon)"}, {"method": "RPBE, among collinear orders", "program": "our DFT code", "values": {"magnetic order": "none"}, "volume_above_measured_percent": 0.2, "vCPU_hours": 0.31, "longest_run": "Our DFT code, RPBE relaxation (2 atoms, 3,456 k-points, spin-polarised, 7 steps): 79 s on 4 vCPUs (Intel Xeon)"}], "GGAs with dispersion forces": [{"method": "BEEF-vdW, among collinear orders", "program": "VASP 6.6.1", "values": {"magnetic order": "none"}, "volume_above_measured_percent": -1.7}, {"method": "optB86b-vdW, among collinear orders", "program": "VASP 6.6.1", "values": {"magnetic order": "none"}, "volume_above_measured_percent": -4.5}, {"method": "optB88-vdW, among collinear orders", "program": "VASP 6.6.1", "values": {"magnetic order": "none"}, "volume_above_measured_percent": -3.3}, {"method": "PBE+D3, among collinear orders", "program": "our DFT code", "values": {"magnetic order": "none"}, "volume_above_measured_percent": -5.6, "vCPU_hours": 0.13, "longest_run": "Our DFT code, PBE+D3 single point (4 atoms, 1,024 k-points, spin-polarised, light settings): 22 s on 4 vCPUs (Intel Xeon)"}, {"method": "rev-vdW-DF2, among collinear orders", "program": "VASP 6.6.1", "values": {"magnetic order": "none"}, "volume_above_measured_percent": -4.3}, {"method": "revPBE+D3, among collinear orders", "program": "our DFT code", "values": {"magnetic order": "none"}, "volume_above_measured_percent": -7.0, "vCPU_hours": 0.16, "longest_run": "Our DFT code, revPBE+D3 single point (4 atoms, 1,024 k-points, spin-polarised, light settings): 45 s on 4 vCPUs (Intel Xeon)"}, {"method": "rVV10, among collinear orders", "program": "VASP 6.6.1", "values": {"magnetic order": "none"}, "volume_above_measured_percent": -1.2}, {"method": "vdW-DF-cx, among collinear orders", "program": "VASP 6.6.1", "values": {"magnetic order": "none"}, "volume_above_measured_percent": -5.6}, {"method": "vdW-DF2, among collinear orders", "program": "VASP 6.6.1", "values": {"magnetic order": "none"}, "volume_above_measured_percent": 2.7}, {"method": "vdW-DF3-opt2, among collinear orders", "program": "VASP 6.6.1", "values": {"magnetic order": "none"}, "volume_above_measured_percent": -4.7}], "meta-GGAs": [{"method": "LAK, among collinear orders", "program": "VASP 6.6.1", "qualified_as": {"magnetic order": "its energy against the other sort of order wasn't established"}, "values": {"magnetic order": "ferrimagnetic"}, "volume_above_measured_percent": 12.3}, {"method": "MS2, among collinear orders", "program": "VASP 6.6.1", "values": {"magnetic order": "none"}, "volume_above_measured_percent": -3.8}, {"method": "OFR2, among collinear orders", "program": "VASP 6.6.1", "values": {"magnetic order": "none"}, "volume_above_measured_percent": -5.0}, {"method": "revTPSS, among collinear orders", "program": "VASP 6.6.1", "values": {"magnetic order": "none"}, "volume_above_measured_percent": -5.2}, {"method": "r²SCAN+D3, among collinear orders", "program": "our DFT code", "values": {"magnetic order": "none"}, "volume_above_measured_percent": -5.3, "vCPU_hours": 0.56, "longest_run": "Our DFT code, r²SCAN+D3 relaxation (4 atoms, 648 k-points, spin-polarised, 8 steps): 3.4 min on 4 vCPUs (Intel Xeon)"}, {"method": "r²SCAN+D4, among collinear orders", "program": "our DFT code", "values": {"magnetic order": "none"}, "volume_above_measured_percent": -4.3, "vCPU_hours": 0.53, "longest_run": "Our DFT code, r²SCAN+D4 relaxation (4 atoms, 648 k-points, spin-polarised, 7 steps): 2.0 min on 4 vCPUs (Intel Xeon)"}, {"method": "r²SCAN+rVV10, among collinear orders", "program": "our DFT code", "values": {"magnetic order": "none"}, "volume_above_measured_percent": -4.5, "vCPU_hours": 0.45, "longest_run": "Our DFT code, r²SCAN+rVV10 single point (4 atoms, 1,000 k-points, spin-polarised, light settings): 51 s on 4 vCPUs (Intel Xeon)"}, {"method": "r²SCAN, among collinear orders", "program": "our DFT code", "values": {"magnetic order": "none"}, "volume_above_measured_percent": -3.8, "vCPU_hours": 0.54, "longest_run": "Our DFT code, r²SCAN relaxation (2 atoms, 3,456 k-points, spin-polarised, 7 steps): 91 s on 4 vCPUs (Intel Xeon)"}, {"method": "r²SCAN, among collinear orders", "program": "VASP 6.6.1", "values": {"magnetic order": "none"}, "volume_above_measured_percent": -3.9}, {"method": "r²SCAN, among collinear orders", "program": "ABINIT 10.8.3", "values": {"magnetic order": "none"}, "volume_above_measured_percent": -3.5}, {"method": "r²SCAN-L, among collinear orders", "program": "VASP 6.6.1", "values": {"magnetic order": "none"}, "volume_above_measured_percent": -3.0}], "hybrid functionals": [{"method": "B3LYP, among a few collinear orders from r²SCAN's search", "program": "our DFT code", "values": {"magnetic order": "none"}, "volume_above_measured_percent": -1.9, "vCPU_hours": 3.7, "longest_run": "Our DFT code, B3LYP single point (2 atoms, 13×13×13 k-mesh, spin-polarised): 5.2 min on 16 vCPUs (AMD EPYC)"}, {"method": "HSE06+D3, among a few collinear orders from r²SCAN's search", "program": "our DFT code", "qualified_as": {"magnetic order": "its energy against the other sort of order wasn't established"}, "values": {"magnetic order": "ferrimagnetic"}, "volume_above_measured_percent": 3.3, "vCPU_hours": 3.5, "longest_run": "Our DFT code, HSE06+D3 relaxation (2 atoms, 13×13×13 k-mesh, spin-polarised, 5 steps): 6.0 min on 16 vCPUs (Intel Xeon)"}, {"method": "HSE06, among a few collinear orders from r²SCAN's search", "program": "our DFT code", "qualified_as": {"magnetic order": "its energy against the other sort of order wasn't established"}, "values": {"magnetic order": "ferrimagnetic"}, "volume_above_measured_percent": 10.3, "vCPU_hours": 3.2, "longest_run": "Our DFT code, HSE06 relaxation (2 atoms, 13×13×13 k-mesh, spin-polarised, 6 steps): 6.7 min on 16 vCPUs (Intel Xeon)"}, {"method": "HSEsol, among a few collinear orders from r²SCAN's search", "program": "our DFT code", "qualified_as": {"magnetic order": "its energy against the other sort of order wasn't established"}, "values": {"magnetic order": "ferrimagnetic"}, "volume_above_measured_percent": 5.4, "vCPU_hours": 8.0, "longest_run": "Our DFT code, HSEsol relaxation (2 atoms, 13×13×13 k-mesh, spin-polarised, 5 steps): 20 min on 16 vCPUs (Intel Xeon)"}, {"method": "PBE0, among a few collinear orders from r²SCAN's search", "program": "our DFT code", "qualified_as": {"magnetic order": "its energy against the other sort of order wasn't established"}, "values": {"magnetic order": "ferrimagnetic"}, "volume_above_measured_percent": 9.8, "vCPU_hours": 7.1, "longest_run": "Our DFT code, PBE0 single point (2 atoms, 13×13×13 k-mesh, spin-polarised): 13 min on 16 vCPUs (Intel Xeon)"}, {"method": "r²SCAN0, among a few collinear orders from r²SCAN's search", "program": "our DFT code", "qualified_as": {"magnetic order": "its energy against the other sort of order wasn't established"}, "values": {"magnetic order": "ferrimagnetic"}, "volume_above_measured_percent": 13.0, "vCPU_hours": 11, "longest_run": "Our DFT code, r²SCAN0 relaxation (2 atoms, 13×13×13 k-mesh, spin-polarised, 7 steps): 25 min on 16 vCPUs (Intel Xeon)"}, {"method": "r²SCANh, among a few collinear orders from r²SCAN's search", "program": "our DFT code", "qualified_as": {"magnetic order": "its energy against the other sort of order wasn't established"}, "values": {"magnetic order": "ferrimagnetic"}, "volume_above_measured_percent": 7.5, "vCPU_hours": 9.0, "longest_run": "Our DFT code, r²SCANh relaxation (2 atoms, 13×13×13 k-mesh, spin-polarised, 5 steps): 19 min on 16 vCPUs (Intel Xeon)"}]}, "without_a_value": [{"methods": ["PBE+U in our DFT code"], "why": "Our set-up doesn't run it: PBE+U's Hubbard U and elements' energies were fitted to oxides, and don't hold in an alloy."}, {"methods": ["SCAN in VASP"], "why": "Our set-up doesn't run it."}]}